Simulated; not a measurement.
{"formula": "Tb", "space_group": "P6_3/mmc", "property": "magnetic order and moments", "units": {"net spin moment": "μB per formula unit"}, "notes": ["A real order can be non-collinear, or repeat over a longer distance than any of the few arrangements that are calculated.", "A measured moment includes the orbital part, which a calculation without spin–orbit coupling leaves out.", "The measured volume is a single paper's, mostly at room temperature, and other papers' can differ from it by 1 or 2%.", "A hybrid's magnetic order is among a few collinear orders from r²SCAN's search.", "A ground state's net spin moment is of the spins alone.", "A ground state's magnetic order is among collinear orders.", "The starting structure is a measured one from the Crystallography Open Database, with 2 atoms in the primitive cell.", "Our PAW files hold the 4f electrons of Tb in the core, as those of a trivalent ion, so its 4f moments and levels are left out unless a method treats that shell by name.", "Each ground state has the lowest of a few collinear magnetic orders, which needn't be the real crystal's.", "A method without structure_from relaxed the crystal itself. Its time sums all of its runs on this crystal, with any search of magnetic orders. A method with structure_from starts from that ground state, whose runs its time leaves out, and so does one with relaxed_again_from, which then relaxes the crystal by its own method. Runs on elements and free atoms, which many crystals share, are mostly left out too. Machines differ, so like runs' times can differ severalfold. K-points are counted before symmetry."], "measured": [{"quantity": "magnetic order", "value": "ferromagnetic", "source": "quoted by Paul, Scientific Reports, 2016", "remark": "The calculation holds the 4f electrons of Tb in the core, and so leaves out their moments."}, {"quantity": "net moment", "value": 9.34, "conditions": "at a low temperature, from the saturated magnetisation", "source": "quoted by Jensen and Mackintosh, 1991", "remark": "The calculation holds the 4f electrons of Tb in the core, and so leaves out their moments."}], "calculated": {"the local density approximation": [{"method": "LDA", "program": "our DFT code", "values": {"magnetic order": "none", "net spin moment": 0.0}, "volume_above_measured_percent": -9.9, "vCPU_hours": 0.13, "longest_run": "Our DFT code, LDA single point (4 atoms, 576 k-points, spin-polarised, light settings): 27 s on 4 vCPUs (Intel Xeon)"}], "GGAs": [{"method": "AM05", "program": "VASP 6.6.1", "values": {"magnetic order": "none", "net spin moment": 0.0}, "volume_above_measured_percent": -3.6}, {"method": "BLYP", "program": "our DFT code", "values": {"magnetic order": "none", "net spin moment": 0.0}, "volume_above_measured_percent": 4.7, "vCPU_hours": 0.12, "longest_run": "Our DFT code, BLYP relaxation (2 atoms, 3,888 k-points, 6 steps): 26 s on 4 vCPUs (Intel Xeon)"}, {"method": "PBE", "program": "our DFT code", "values": {"magnetic order": "none", "net spin moment": 0.0}, "volume_above_measured_percent": 1.5, "vCPU_hours": 0.11, "longest_run": "Our DFT code, PBE relaxation (2 atoms, 3,888 k-points, 4 steps): 21 s on 4 vCPUs (Intel Xeon)"}, {"method": "PBEsol", "program": "our DFT code", "values": {"magnetic order": "none", "net spin moment": 0.0}, "volume_above_measured_percent": -4.7, "vCPU_hours": 0.14, "longest_run": "Our DFT code, PBEsol relaxation (2 atoms, 4,332 k-points, 7 steps): 33 s on 4 vCPUs (Intel Xeon)"}, {"method": "revPBE", "program": "our DFT code", "values": {"magnetic order": "none", "net spin moment": 0.0}, "volume_above_measured_percent": 5.0, "vCPU_hours": 0.12, "longest_run": "Our DFT code, revPBE single point (4 atoms, 576 k-points, spin-polarised, light settings): 21 s on 4 vCPUs (Intel Xeon)"}, {"method": "RPBE", "program": "our DFT code", "values": {"magnetic order": "none", "net spin moment": 0.0}, "volume_above_measured_percent": 6.3, "vCPU_hours": 0.11, "longest_run": "Our DFT code, RPBE single point (4 atoms, 576 k-points, spin-polarised, light settings): 20 s on 4 vCPUs (Intel Xeon)"}], "GGAs with dispersion forces": [{"method": "BEEF-vdW", "program": "VASP 6.6.1", "values": {"magnetic order": "none", "net spin moment": 0.0}, "volume_above_measured_percent": 1.1}, {"method": "optB86b-vdW", "program": "VASP 6.6.1", "values": {"magnetic order": "none", "net spin moment": 0.0}, "volume_above_measured_percent": -3.3}, {"method": "optB88-vdW", "program": "VASP 6.6.1", "values": {"magnetic order": "none", "net spin moment": 0.0}, "volume_above_measured_percent": -2.3}, {"method": "PBE+D3", "program": "our DFT code", "values": {"magnetic order": "none", "net spin moment": 0.0}, "volume_above_measured_percent": -3.3, "vCPU_hours": 0.12, "longest_run": "Our DFT code, PBE+D3 single point (4 atoms, 576 k-points, spin-polarised, light settings): 29 s on 4 vCPUs (Intel Xeon)"}, {"method": "rev-vdW-DF2", "program": "VASP 6.6.1", "values": {"magnetic order": "none", "net spin moment": 0.0}, "volume_above_measured_percent": -3.1}, {"method": "revPBE+D3", "program": "our DFT code", "values": {"magnetic order": "none", "net spin moment": 0.0}, "volume_above_measured_percent": -3.4, "vCPU_hours": 0.15, "longest_run": "Our DFT code, revPBE+D3 single point (4 atoms, 576 k-points, spin-polarised, light settings): 34 s on 4 vCPUs (Intel Xeon)"}, {"method": "rVV10", "program": "VASP 6.6.1", "values": {"magnetic order": "none", "net spin moment": 0.0}, "volume_above_measured_percent": 1.1}, {"method": "vdW-DF-cx", "program": "VASP 6.6.1", "values": {"magnetic order": "none", "net spin moment": 0.0}, "volume_above_measured_percent": -4.7}, {"method": "vdW-DF2", "program": "VASP 6.6.1", "values": {"magnetic order": "none", "net spin moment": 0.0}, "volume_above_measured_percent": 5.7}, {"method": "vdW-DF3-opt2", "program": "VASP 6.6.1", "values": {"magnetic order": "none", "net spin moment": 0.0}, "volume_above_measured_percent": -3.9}], "meta-GGAs": [{"method": "LAK", "program": "VASP 6.6.1", "qualified_as": {"magnetic order": "undecided"}, "values": {"magnetic order": "ferromagnetic", "net spin moment": 0.69}, "volume_above_measured_percent": 9.2}, {"method": "MS2", "program": "VASP 6.6.1", "values": {"magnetic order": "none", "net spin moment": 0.0}, "volume_above_measured_percent": -3.6}, {"method": "revTPSS", "program": "VASP 6.6.1", "values": {"magnetic order": "none", "net spin moment": 0.0}, "volume_above_measured_percent": -3.2}, {"method": "r²SCAN", "program": "our DFT code", "qualified_as": {"magnetic order": "undecided", "net spin moment": "in its own antiferromagnetic order"}, "values": {"magnetic order": "antiferromagnetic", "net spin moment": 0.0}, "volume_above_measured_percent": 2.2, "vCPU_hours": 5.5, "longest_run": "Our DFT code, r²SCAN single point (4 atoms, 576 k-points, spin-polarised, light settings): 2.5 min on 16 vCPUs (Intel Xeon)"}, {"method": "r²SCAN", "program": "VASP 6.6.1", "qualified_as": {"magnetic order": "undecided", "net spin moment": "in its own antiferromagnetic order"}, "values": {"magnetic order": "antiferromagnetic", "net spin moment": 0.0}, "volume_above_measured_percent": 2.6}, {"method": "r²SCAN+D3", "program": "our DFT code", "qualified_as": {"magnetic order": "undecided", "net spin moment": "in its own antiferromagnetic order"}, "values": {"magnetic order": "antiferromagnetic", "net spin moment": 0.0}, "volume_above_measured_percent": 0.1, "vCPU_hours": 5.4, "longest_run": "Our DFT code, r²SCAN+D3 relaxation (4 atoms, 1,944 k-points, spin-polarised, 6 steps): 2.2 min on 16 vCPUs (Intel Xeon)"}, {"method": "r²SCAN+D4", "program": "our DFT code", "qualified_as": {"magnetic order": "undecided", "net spin moment": "in its own antiferromagnetic order"}, "values": {"magnetic order": "antiferromagnetic", "net spin moment": 0.0}, "volume_above_measured_percent": 1.4, "vCPU_hours": 5.7, "longest_run": "Our DFT code, r²SCAN+D4 single point (4 atoms, 576 k-points, spin-polarised, light settings): 3.3 min on 16 vCPUs (Intel Xeon)"}, {"method": "r²SCAN+rVV10", "program": "our DFT code", "qualified_as": {"magnetic order": "undecided", "net spin moment": "in its own antiferromagnetic order"}, "values": {"magnetic order": "antiferromagnetic", "net spin moment": 0.0}, "volume_above_measured_percent": 0.2, "vCPU_hours": 4.9, "longest_run": "Our DFT code, r²SCAN+rVV10 relaxation (4 atoms, 1,944 k-points, spin-polarised, 4 steps): 1.9 min on 16 vCPUs (Intel Xeon)"}], "hybrid functionals": [{"method": "B3LYP", "program": "our DFT code", "qualified_as": {"magnetic order": "its energy against the other sort of order wasn't established"}, "values": {"magnetic order": "ferromagnetic", "net spin moment": 0.58}, "volume_above_measured_percent": 6.4, "vCPU_hours": 7.9, "longest_run": "Our DFT code, B3LYP relaxation (2 atoms, 847 k-points, spin-polarised, 4 steps): 9.9 min on 16 vCPUs (AMD EPYC)"}, {"method": "HSE06", "program": "our DFT code", "qualified_as": {"magnetic order": "its energy against the other sort of order wasn't established"}, "values": {"magnetic order": "ferromagnetic", "net spin moment": 0.67}, "volume_above_measured_percent": 5.3, "vCPU_hours": 4.6, "longest_run": "Our DFT code, HSE06 relaxation (2 atoms, 847 k-points, spin-polarised, 3 steps): 9.6 min on 16 vCPUs (Intel Xeon)"}, {"method": "HSE06+D3", "program": "our DFT code", "qualified_as": {"magnetic order": "its energy against the other sort of order wasn't established"}, "values": {"magnetic order": "ferromagnetic", "net spin moment": 0.65}, "volume_above_measured_percent": -2.3, "vCPU_hours": 3.6, "longest_run": "Our DFT code, HSE06+D3 relaxation (2 atoms, 847 k-points, spin-polarised, 3 steps): 5.0 min on 16 vCPUs (AMD EPYC)"}, {"method": "HSEsol", "program": "our DFT code", "qualified_as": {"magnetic order": "its energy against the other sort of order wasn't established"}, "values": {"magnetic order": "ferromagnetic", "net spin moment": 0.63}, "volume_above_measured_percent": 0.6, "vCPU_hours": 4.3, "longest_run": "Our DFT code, HSEsol relaxation (2 atoms, 847 k-points, spin-polarised, 3 steps): 5.6 min on 16 vCPUs (AMD EPYC)"}, {"method": "PBE0", "program": "our DFT code", "qualified_as": {"magnetic order": "undecided"}, "notes": ["In a magnetic alloy or element, PBE0 has several states of the d orbitals, and one of lower symmetry may lie below this one. In our tests in HSE06 one did in four of eight such metals, by 0.04 to 0.21 eV per atom. Opposed spins can themselves lower the symmetry and reach such a state, so the difference between the two orders may be off by as much."], "values": {"magnetic order": "ferromagnetic", "net spin moment": 0.69}, "volume_above_measured_percent": 5.2, "vCPU_hours": 42, "longest_run": "Our DFT code, PBE0 single point (4 atoms, 484 k-points, spin-polarised): 34 min on 16 vCPUs (Intel Xeon)"}, {"method": "r²SCAN0", "program": "our DFT code", "qualified_as": {"magnetic order": "its energy against the other sort of order wasn't established"}, "values": {"magnetic order": "ferromagnetic", "net spin moment": 0.75}, "volume_above_measured_percent": 5.9, "vCPU_hours": 4.6, "longest_run": "Our DFT code, r²SCAN0 relaxation (2 atoms, 847 k-points, spin-polarised, 5 steps): 9.2 min on 16 vCPUs (AMD EPYC)"}, {"method": "r²SCANh", "program": "our DFT code", "qualified_as": {"magnetic order": "its energy against the other sort of order wasn't established"}, "values": {"magnetic order": "ferromagnetic", "net spin moment": 0.68}, "volume_above_measured_percent": 4.3, "vCPU_hours": 2.9, "longest_run": "Our DFT code, r²SCANh relaxation (2 atoms, 847 k-points, spin-polarised, 3 steps): 5.0 min on 16 vCPUs (Intel Xeon)"}]}, "without_a_value": [{"methods": ["OFR2 in VASP"], "why": "Our set-up doesn't run it."}]}